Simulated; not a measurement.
{"formula": "TbMnO3", "space_group": "Pnma", "property": "magnetic order and moments", "units": {"spin moment of Mn": "μB"}, "notes": ["A real order can be non-collinear, or repeat over a longer distance than any of the few arrangements that are calculated.", "An ordered moment that is measured by neutrons includes the orbital part, and in an antiferromagnet is lowered by zero-point fluctuations of the spins, while a calculated one is the spin within a sphere.", "An atom's calculated moment is the spin within a sphere whose radius is about 0.4 of its shortest bond. That isn't what is measured: in an ionic crystal it leaves out part of the ion's spin, a tenth in one test. So no difference from a measured moment is worked out.", "A calculated order is given here only by its sort, so an antiferromagnetic one may have another pattern than the measured one.", "The measured volume is a single paper's, mostly at room temperature, and other papers' can differ from it by 1 or 2%.", "A ground state's spin moment of Mn is of the spin within an atomic sphere.", "The starting structure is a measured one from the Crystallography Open Database, with 20 atoms in the primitive cell.", "Our PAW files hold the 4f electrons of Tb in the core, as those of a trivalent ion, so its 4f moments and levels are left out unless a method treats that shell by name.", "The ground states with a U are in r²SCAN+U (U = 1.7 eV on Mn) and PBE+U (U = 3.9 eV on Mn).", "Each ground state has the lowest of a few collinear magnetic orders, which needn't be the real crystal's.", "A method without structure_from relaxed the crystal itself. Its time sums all of its runs on this crystal, with any search of magnetic orders. A method with structure_from starts from that ground state, whose runs its time leaves out, and so does one with relaxed_again_from, which then relaxes the crystal by its own method. Runs on elements and free atoms, which many crystals share, are mostly left out too. Machines differ, so like runs' times can differ severalfold. K-points are counted before symmetry."], "measured": [{"quantity": "magnetic order of Mn", "value": "antiferromagnetic", "conditions": "of the Mn moments, with Mn in a cycloid and Tb ordered too, at 2 K, by neutron diffraction, on a powder", "source": "Prokhnenko et al., arXiv:0909.5082, 2009"}, {"quantity": "magnetic order of Tb", "value": "antiferromagnetic", "conditions": "of the Tb moments, at low temperature", "source": "quoted by Kumar et al., arXiv:1004.1616, 2010", "remark": "The calculation holds the 4f electrons of Tb in the core, and so leaves out their moments."}, {"quantity": "ordered moment of Mn", "value": 3.95, "conditions": "the largest moment in an elliptical cycloid, at 12 K, by neutron diffraction, on a powder", "source": "Prokhnenko et al., arXiv:0909.5082, 2009"}], "calculated": {"the local density approximation": [{"method": "LDA", "program": "our DFT code", "notes": ["The ground state's runs didn't search the filling of the open d or f shell, so a state of lower energy, perhaps with a gap, may have been missed."], "values": {"magnetic order of Mn": "antiferromagnetic", "magnetic order of Tb": "antiferromagnetic", "spin moment of Mn": 2.77}, "volume_above_measured_percent": -7.9, "vCPU_hours": 27, "longest_run": "Our DFT code, LDA relaxation (40 atoms, 96 k-points, spin-polarised, 12 steps): 27 min on 16 vCPUs (Intel Xeon)"}], "GGAs": [{"method": "AM05", "program": "VASP 6.6.1", "values": {"magnetic order of Mn": "antiferromagnetic", "magnetic order of Tb": "antiferromagnetic", "spin moment of Mn": 2.96}, "volume_above_measured_percent": -3.4}, {"method": "BLYP", "program": "our DFT code", "values": {"magnetic order of Mn": "antiferromagnetic", "magnetic order of Tb": "antiferromagnetic", "spin moment of Mn": 3.04}, "volume_above_measured_percent": 5.0, "vCPU_hours": 4.0, "longest_run": "Our DFT code, BLYP single point with band energies (40 atoms, 80 k-points, bands at 86 k-points, spin-polarised): 3.2 min on 16 vCPUs (Intel Xeon)"}, {"method": "PBE", "program": "our DFT code", "values": {"magnetic order of Mn": "antiferromagnetic", "magnetic order of Tb": "antiferromagnetic", "spin moment of Mn": 3.02}, "volume_above_measured_percent": 1.0, "vCPU_hours": 6.2, "longest_run": "Our DFT code, PBE relaxation (40 atoms, 36 k-points, spin-polarised, 8 steps): 4.0 min on 16 vCPUs (Intel Xeon)"}, {"method": "PBEsol", "program": "our DFT code", "values": {"magnetic order of Mn": "antiferromagnetic", "magnetic order of Tb": "antiferromagnetic", "spin moment of Mn": 2.94}, "volume_above_measured_percent": -3.7, "vCPU_hours": 23, "longest_run": "Our DFT code, PBEsol relaxation (40 atoms, 96 k-points, spin-polarised, 13 steps): 20 min on 16 vCPUs (Intel Xeon)"}, {"method": "revPBE", "program": "our DFT code", "values": {"magnetic order of Mn": "antiferromagnetic", "magnetic order of Tb": "antiferromagnetic", "spin moment of Mn": 3.07}, "volume_above_measured_percent": 3.5, "vCPU_hours": 6.9, "longest_run": "Our DFT code, revPBE relaxation (20 atoms, 160 k-points, spin-polarised, 9 steps): 3.8 min on 16 vCPUs (Intel Xeon)"}, {"method": "RPBE", "program": "our DFT code", "values": {"magnetic order of Mn": "antiferromagnetic", "magnetic order of Tb": "antiferromagnetic", "spin moment of Mn": 3.08}, "volume_above_measured_percent": 4.5, "vCPU_hours": 9.1, "longest_run": "Our DFT code, RPBE relaxation (40 atoms, 36 k-points, spin-polarised, 11 steps): 7.6 min on 16 vCPUs (Intel Xeon)"}], "GGAs with dispersion forces": [{"method": "BEEF-vdW", "program": "VASP 6.6.1", "values": {"magnetic order of Mn": "antiferromagnetic", "magnetic order of Tb": "antiferromagnetic", "spin moment of Mn": 3.12}, "volume_above_measured_percent": 2.7}, {"method": "optB86b-vdW", "program": "VASP 6.6.1", "values": {"magnetic order of Mn": "antiferromagnetic", "magnetic order of Tb": "antiferromagnetic", "spin moment of Mn": 3.01}, "volume_above_measured_percent": -1.8}, {"method": "optB88-vdW", "program": "VASP 6.6.1", "values": {"magnetic order of Mn": "antiferromagnetic", "magnetic order of Tb": "antiferromagnetic", "spin moment of Mn": 3.02}, "volume_above_measured_percent": -0.5}, {"method": "PBE+D3", "program": "our DFT code", "values": {"magnetic order of Mn": "antiferromagnetic", "magnetic order of Tb": "antiferromagnetic", "spin moment of Mn": 3.0}, "volume_above_measured_percent": -1.2, "vCPU_hours": 15, "longest_run": "Our DFT code, PBE+D3 relaxation (40 atoms, 90 k-points, spin-polarised, 17 steps): 9.4 min on 16 vCPUs (Intel Xeon)"}, {"method": "rev-vdW-DF2", "program": "VASP 6.6.1", "values": {"magnetic order of Mn": "antiferromagnetic", "magnetic order of Tb": "antiferromagnetic", "spin moment of Mn": 3.0}, "volume_above_measured_percent": -1.6}, {"method": "revPBE+D3", "program": "our DFT code", "values": {"magnetic order of Mn": "antiferromagnetic", "magnetic order of Tb": "antiferromagnetic", "spin moment of Mn": 3.04}, "volume_above_measured_percent": -0.7, "vCPU_hours": 13, "longest_run": "Our DFT code, revPBE+D3 relaxation (40 atoms, 90 k-points, spin-polarised, 11 steps): 8.3 min on 16 vCPUs (Intel Xeon)"}, {"method": "rVV10", "program": "VASP 6.6.1", "values": {"magnetic order of Mn": "antiferromagnetic", "magnetic order of Tb": "antiferromagnetic", "spin moment of Mn": 3.0}, "volume_above_measured_percent": 1.9}, {"method": "vdW-DF-cx", "program": "VASP 6.6.1", "values": {"magnetic order of Mn": "antiferromagnetic", "magnetic order of Tb": "antiferromagnetic", "spin moment of Mn": 2.99}, "volume_above_measured_percent": -3.0}, {"method": "vdW-DF2", "program": "VASP 6.6.1", "values": {"magnetic order of Mn": "antiferromagnetic", "magnetic order of Tb": "antiferromagnetic", "spin moment of Mn": 3.06}, "volume_above_measured_percent": 6.8}, {"method": "vdW-DF3-opt2", "program": "VASP 6.6.1", "values": {"magnetic order of Mn": "antiferromagnetic", "magnetic order of Tb": "antiferromagnetic", "spin moment of Mn": 2.99}, "volume_above_measured_percent": -2.2}], "meta-GGAs": [{"method": "LAK", "program": "VASP 6.6.1", "qualified_as": {"magnetic order of Mn": "undecided", "magnetic order of Tb": "undecided"}, "values": {"magnetic order of Mn": "ferromagnetic", "magnetic order of Tb": "ferromagnetic", "spin moment of Mn": 3.33}, "volume_above_measured_percent": 2.1}, {"method": "MS2", "program": "VASP 6.6.1", "values": {"magnetic order of Mn": "antiferromagnetic", "magnetic order of Tb": "antiferromagnetic", "spin moment of Mn": 3.04}, "volume_above_measured_percent": -2.2}, {"method": "revTPSS", "program": "VASP 6.6.1", "values": {"magnetic order of Mn": "antiferromagnetic", "magnetic order of Tb": "antiferromagnetic", "spin moment of Mn": 3.06}, "volume_above_measured_percent": -1.5}, {"method": "r²SCAN", "program": "our DFT code", "values": {"magnetic order of Mn": "antiferromagnetic", "magnetic order of Tb": "antiferromagnetic", "spin moment of Mn": 3.23}, "volume_above_measured_percent": -1.3, "vCPU_hours": 5.1, "longest_run": "Our DFT code, r²SCAN relaxation (40 atoms, 48 k-points, spin-polarised, 11 steps): 3.7 min on 16 vCPUs (AMD EPYC)"}, {"method": "r²SCAN+D3", "program": "our DFT code", "values": {"magnetic order of Mn": "antiferromagnetic", "magnetic order of Tb": "antiferromagnetic", "spin moment of Mn": 3.23}, "volume_above_measured_percent": -2.2, "vCPU_hours": 9.1, "longest_run": "Our DFT code, r²SCAN+D3 relaxation (40 atoms, 48 k-points, spin-polarised, 10 steps): 5.0 min on 16 vCPUs (Intel Xeon)"}, {"method": "r²SCAN+D4", "program": "our DFT code", "values": {"magnetic order of Mn": "antiferromagnetic", "magnetic order of Tb": "antiferromagnetic", "spin moment of Mn": 3.23}, "volume_above_measured_percent": -2.0, "vCPU_hours": 8.7, "longest_run": "Our DFT code, r²SCAN+D4 relaxation (40 atoms, 54 k-points, spin-polarised, 7 steps): 4.3 min on 16 vCPUs (Intel Xeon)"}, {"method": "r²SCAN+rVV10", "program": "our DFT code", "values": {"magnetic order of Mn": "antiferromagnetic", "magnetic order of Tb": "antiferromagnetic", "spin moment of Mn": 3.23}, "volume_above_measured_percent": -2.3, "vCPU_hours": 11, "longest_run": "Our DFT code, r²SCAN+rVV10 relaxation (40 atoms, 48 k-points, spin-polarised, 8 steps): 6.1 min on 16 vCPUs (Intel Xeon)"}, {"method": "SCAN", "program": "VASP 6.6.1", "values": {"magnetic order of Mn": "antiferromagnetic", "magnetic order of Tb": "antiferromagnetic", "spin moment of Mn": 3.14}, "volume_above_measured_percent": -2.1}], "functionals with a Hubbard U": [{"method": "PBE+U", "program": "our DFT code", "values": {"magnetic order of Mn": "ferromagnetic", "magnetic order of Tb": "ferromagnetic", "spin moment of Mn": 3.39}, "volume_above_measured_percent": 3.1, "vCPU_hours": 2.9, "longest_run": "Our DFT code, PBE+U single point (40 atoms, 80 k-points, spin-polarised): 2.0 min on 16 vCPUs (Intel Xeon)"}, {"method": "r²SCAN+U", "program": "our DFT code", "values": {"magnetic order of Mn": "ferromagnetic", "magnetic order of Tb": "ferromagnetic", "spin moment of Mn": 3.34}, "volume_above_measured_percent": -0.4, "vCPU_hours": 5.9, "longest_run": "Our DFT code, r²SCAN+U relaxation (40 atoms, 96 k-points, spin-polarised, 6 steps): 6.4 min on 16 vCPUs (Intel Xeon)"}], "hybrid functionals": [{"method": "B3LYP", "program": "our DFT code", "values": {"magnetic order of Mn": "antiferromagnetic", "magnetic order of Tb": "antiferromagnetic", "spin moment of Mn": 3.25}, "volume_above_measured_percent": 2.4, "vCPU_hours": 18, "longest_run": "Our DFT code, B3LYP relaxation (20 atoms, 32 k-points, spin-polarised, 8 steps): 18 min on 16 vCPUs (Intel Xeon)"}, {"method": "HSE06", "program": "our DFT code", "values": {"magnetic order of Mn": "antiferromagnetic", "magnetic order of Tb": "antiferromagnetic", "spin moment of Mn": 3.27}, "volume_above_measured_percent": -0.9, "vCPU_hours": 15, "longest_run": "Our DFT code, HSE06 relaxation (20 atoms, 32 k-points, spin-polarised, 8 steps): 14 min on 16 vCPUs (Intel Xeon)"}, {"method": "HSE06+D3", "program": "our DFT code", "values": {"magnetic order of Mn": "antiferromagnetic", "magnetic order of Tb": "antiferromagnetic", "spin moment of Mn": 3.26}, "volume_above_measured_percent": -3.2, "vCPU_hours": 21, "longest_run": "Our DFT code, HSE06+D3 relaxation (20 atoms, 32 k-points, spin-polarised, 6 steps): 14 min on 16 vCPUs (Intel Xeon)"}, {"method": "HSEsol", "program": "our DFT code", "values": {"magnetic order of Mn": "antiferromagnetic", "magnetic order of Tb": "antiferromagnetic", "spin moment of Mn": 3.24}, "volume_above_measured_percent": -3.6, "vCPU_hours": 14, "longest_run": "Our DFT code, HSEsol relaxation (20 atoms, 32 k-points, spin-polarised, 7 steps): 10 min on 16 vCPUs (Intel Xeon)"}, {"method": "PBE0", "program": "our DFT code", "values": {"magnetic order of Mn": "antiferromagnetic", "magnetic order of Tb": "antiferromagnetic", "spin moment of Mn": 3.27}, "volume_above_measured_percent": -0.9, "vCPU_hours": 16, "longest_run": "Our DFT code, PBE0 relaxation (20 atoms, 32 k-points, spin-polarised, 6 steps): 13 min on 16 vCPUs (Intel Xeon)"}, {"method": "r²SCAN0", "program": "our DFT code", "values": {"magnetic order of Mn": "antiferromagnetic", "magnetic order of Tb": "antiferromagnetic", "spin moment of Mn": 3.32}, "volume_above_measured_percent": -2.2, "vCPU_hours": 15, "longest_run": "Our DFT code, r²SCAN0 relaxation (20 atoms, 32 k-points, spin-polarised, 6 steps): 13 min on 16 vCPUs (Intel Xeon)"}, {"method": "r²SCANh", "program": "our DFT code", "values": {"magnetic order of Mn": "antiferromagnetic", "magnetic order of Tb": "antiferromagnetic", "spin moment of Mn": 3.27}, "volume_above_measured_percent": -1.5, "vCPU_hours": 15, "longest_run": "Our DFT code, r²SCANh relaxation (20 atoms, 32 k-points, spin-polarised, 5 steps): 13 min on 16 vCPUs (Intel Xeon)"}]}, "without_a_value": [{"methods": ["r²SCAN-L in VASP"], "why": "Our set-up doesn't run it."}, {"methods": ["OFR2 in VASP"], "why": "Our set-up doesn't run it."}], "notes_on_the_results": {"notes": ["A ground state's magnetic order of Mn is among collinear orders.", "A ground state's magnetic order of Tb is among collinear orders.", "A hybrid's magnetic order of Mn is among a few collinear orders from r²SCAN's search.", "A hybrid's magnetic order of Tb is among a few collinear orders from r²SCAN's search."]}}